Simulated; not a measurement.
{"formula": "SbTeI", "space_group": "C2/m", "property": "formation and cohesive energy", "units": {"formation energy": "eV per atom", "cohesive energy": "eV per atom"}, "notes": ["A measured enthalpy of formation is usually for about 298 K, and from the elements in their standard states. It includes zero-point motion and the heat that the compound and its elements take up from 0 K, which a calculated formation energy leaves out.", "The measured volume is a single paper's, mostly at room temperature, and other papers' can differ from it by 1 or 2%.", "The starting structure is a measured one from the Crystallography Open Database, with 6 atoms in the primitive cell.", "It is sometimes given in P-1, a subgroup of this structure's C2/m.", "A method without structure_from relaxed the crystal itself. Its time sums all of its runs on this crystal, with any search of magnetic orders. A method with structure_from starts from that ground state, whose runs its time leaves out, and so does one with relaxed_again_from, which then relaxes the crystal by its own method. Runs on elements and free atoms, which many crystals share, are mostly left out too. Machines differ, so like runs' times can differ severalfold. K-points are counted before symmetry."], "measured": [{"quantity": "enthalpy of formation", "value": -0.193, "conditions": "at 298 K, by electromotive force measurements, taken here to be of the form with space group C2/m", "source": "Aliev et al., International Journal of Materials Research, 2012"}, {"quantity": "cohesive energy", "value": 2.19, "conditions": "as an enthalpy, which we made from the first enthalpy of formation above and the elements' measured enthalpies of atomisation at 298 K", "source": "for the elements, Li, A Compendium of Geochemistry, 2000, Table I-2, mostly from the NBS tables of 1982; Grønvold et al., The Actinide Chalcogenides, 1984, as quoted by Chandrasekharaiah and Margrave, J. Phys. Chem. Ref. Data 23, 499, 1994; Cox et al., CODATA Key Values for Thermodynamics, 1989", "remark": "Vibrations, and the free atoms' spin–orbit coupling, usually put such a value below the cohesive energy that is calculated without them, most of all with light or with heavy elements."}], "calculated": {"the local density approximation": [{"method": "LDA", "program": "our DFT code", "notes": ["Its PAW files were made for PBE, and in tests two programs' LDA formation energies typically differed by 0.01 eV per atom, and by 0.02 in oxides."], "values": {"formation energy": -0.213}, "minus_measured": {"formation energy": -0.02}, "volume_above_measured_percent": -4.8, "vCPU_hours": 0.21, "longest_run": "Our DFT code, LDA single point with band energies (6 atoms, 135 k-points, bands at 184 k-points): 39 s on 4 vCPUs (Intel Xeon)"}], "GGAs": [{"method": "AM05", "program": "VASP 6.6.1", "values": {"formation energy": -0.216}, "minus_measured": {"formation energy": -0.023}, "volume_above_measured_percent": 13.1}, {"method": "BLYP", "program": "our DFT code", "caution": "Some of these results are doubtful; see the notes after them.", "values": {"formation energy": -0.227}, "minus_measured": {"formation energy": -0.034}, "volume_above_measured_percent": 107.5, "vCPU_hours": 0.73, "longest_run": "Our DFT code, BLYP relaxation, unconverged (6 atoms, 81 k-points, 30 steps): 2.0 min on 4 vCPUs (AMD EPYC)", "notes_on_the_results": {"notes": ["Its relaxation moved far from the starting structure, so its bonding may differ from the real crystal's.", "Its layers, chains or molecules are all but unbound in this functional, so its volume probably depends on where the relaxation stopped."]}}, {"method": "PBE", "program": "VASP 6.6.1", "values": {"formation energy": -0.23}, "minus_measured": {"formation energy": -0.037}, "volume_above_measured_percent": 14.8}, {"method": "PBE", "program": "our DFT code", "values": {"formation energy": -0.235}, "minus_measured": {"formation energy": -0.042}, "volume_above_measured_percent": 14.8, "vCPU_hours": 0.14, "longest_run": "Our DFT code, PBE relaxation (6 atoms, 81 k-points, 14 steps): 45 s on 4 vCPUs (AMD EPYC)"}, {"method": "PBEsol", "program": "our DFT code", "values": {"formation energy": -0.222}, "minus_measured": {"formation energy": -0.029}, "volume_above_measured_percent": -0.7, "vCPU_hours": 0.16, "longest_run": "Our DFT code, PBEsol single point with band energies (6 atoms, 120 k-points, bands at 183 k-points): 43 s on 4 vCPUs (Intel Xeon)"}, {"method": "PBEsol", "program": "VASP 6.6.1", "values": {"formation energy": -0.214}, "minus_measured": {"formation energy": -0.021}, "volume_above_measured_percent": -0.7}, {"method": "revPBE", "program": "our DFT code", "caution": "Some of these results are doubtful; see the notes after them.", "values": {"formation energy": -0.25}, "minus_measured": {"formation energy": -0.057}, "volume_above_measured_percent": 55.1, "vCPU_hours": 0.29, "longest_run": "Our DFT code, revPBE relaxation, unconverged (6 atoms, 81 k-points, 30 steps): 2.1 min on 4 vCPUs (AMD EPYC)", "notes_on_the_results": {"notes": ["Its relaxation moved far from the starting structure, so its bonding may differ from the real crystal's.", "Its layers, chains or molecules are all but unbound in this functional, so its volume probably depends on where the relaxation stopped."]}}, {"method": "RPBE", "program": "our DFT code", "caution": "Some of these results are doubtful; see the notes after them.", "values": {"formation energy": -0.249}, "minus_measured": {"formation energy": -0.056}, "volume_above_measured_percent": 48.8, "vCPU_hours": 0.55, "longest_run": "Our DFT code, RPBE relaxation, unconverged (6 atoms, 81 k-points, 30 steps): 5.7 min on 4 vCPUs (Intel Xeon)", "notes_on_the_results": {"notes": ["Its relaxation moved far from the starting structure, so its bonding may differ from the real crystal's.", "Its layers, chains or molecules are all but unbound in this functional, so its volume probably depends on where the relaxation stopped."]}}], "GGAs with dispersion forces": [{"method": "BEEF-vdW", "program": "VASP 6.6.1", "values": {"formation energy": -0.243}, "minus_measured": {"formation energy": -0.05}, "volume_above_measured_percent": 16.9}, {"method": "optB86b-vdW", "program": "VASP 6.6.1", "values": {"formation energy": -0.228}, "minus_measured": {"formation energy": -0.035}, "volume_above_measured_percent": 1.9}, {"method": "optB88-vdW", "program": "VASP 6.6.1", "values": {"formation energy": -0.231}, "minus_measured": {"formation energy": -0.038}, "volume_above_measured_percent": 5.1}, {"method": "PBE+D3", "program": "our DFT code", "values": {"formation energy": -0.223}, "minus_measured": {"formation energy": -0.03}, "volume_above_measured_percent": -1.1, "vCPU_hours": 0.33, "longest_run": "Our DFT code, PBE+D3 relaxation (6 atoms, 81 k-points, 12 steps): 98 s on 4 vCPUs (Intel Xeon)"}, {"method": "rev-vdW-DF2", "program": "VASP 6.6.1", "values": {"formation energy": -0.226}, "minus_measured": {"formation energy": -0.033}, "volume_above_measured_percent": 2.4}, {"method": "revPBE+D3", "program": "our DFT code", "values": {"formation energy": -0.218}, "minus_measured": {"formation energy": -0.025}, "volume_above_measured_percent": -4.2, "vCPU_hours": 0.17, "longest_run": "Our DFT code, revPBE+D3 relaxation (6 atoms, 81 k-points, 13 steps): 43 s on 4 vCPUs (AMD EPYC)"}, {"method": "rVV10", "program": "VASP 6.6.1", "values": {"formation energy": -0.222}, "minus_measured": {"formation energy": -0.029}, "volume_above_measured_percent": 6.6}, {"method": "vdW-DF-cx", "program": "VASP 6.6.1", "values": {"formation energy": -0.223}, "minus_measured": {"formation energy": -0.03}, "volume_above_measured_percent": -0.9}, {"method": "vdW-DF2", "program": "VASP 6.6.1", "values": {"formation energy": -0.231}, "minus_measured": {"formation energy": -0.038}, "volume_above_measured_percent": 20.3}, {"method": "vdW-DF3-opt2", "program": "VASP 6.6.1", "values": {"formation energy": -0.224}, "minus_measured": {"formation energy": -0.031}, "volume_above_measured_percent": 1.3}], "meta-GGAs": [{"method": "LAK", "program": "VASP 6.6.1", "values": {"formation energy": -0.218}, "minus_measured": {"formation energy": -0.025}, "volume_above_measured_percent": 15.7}, {"method": "MS2", "program": "VASP 6.6.1", "values": {"formation energy": -0.219}, "minus_measured": {"formation energy": -0.026}, "volume_above_measured_percent": 4.9}, {"method": "OFR2", "program": "VASP 6.6.1", "notes": ["In our tests this functional took one or more elements, which it isn't run on, to energies that seem too low by over 0.1 eV per atom. A compound could do the same."], "values": {"formation energy": -0.235}, "minus_measured": {"formation energy": -0.042}, "volume_above_measured_percent": 1.6}, {"method": "revTPSS", "program": "VASP 6.6.1", "notes": ["In our tests this functional took one or more elements, which it isn't run on, to energies that seem too low by over 0.1 eV per atom. A compound could do the same."], "values": {"formation energy": -0.254}, "minus_measured": {"formation energy": -0.061}, "volume_above_measured_percent": 3.5}, {"method": "r²SCAN", "program": "our DFT code", "values": {"formation energy": -0.266, "cohesive energy": 2.29}, "minus_measured": {"formation energy": -0.073, "cohesive energy": 0.1}, "volume_above_measured_percent": 9.1, "vCPU_hours": 0.18, "longest_run": "Our DFT code, r²SCAN relaxation (6 atoms, 81 k-points, 11 steps): 56 s on 4 vCPUs (AMD EPYC)"}, {"method": "r²SCAN", "program": "VASP 6.6.1", "values": {"formation energy": -0.266, "cohesive energy": 2.28}, "minus_measured": {"formation energy": -0.073, "cohesive energy": 0.09}, "volume_above_measured_percent": 9.2}, {"method": "r²SCAN", "program": "ABINIT 10.8.3", "values": {"formation energy": -0.27}, "minus_measured": {"formation energy": -0.077}, "volume_above_measured_percent": 9.0}, {"method": "r²SCAN+D3", "program": "our DFT code", "values": {"formation energy": -0.258}, "minus_measured": {"formation energy": -0.065}, "volume_above_measured_percent": 3.5, "vCPU_hours": 0.19, "longest_run": "Our DFT code, r²SCAN+D3 relaxation (6 atoms, 81 k-points, 12 steps): 59 s on 4 vCPUs (AMD EPYC)"}, {"method": "r²SCAN+D4", "program": "our DFT code", "values": {"formation energy": -0.26}, "minus_measured": {"formation energy": -0.067}, "volume_above_measured_percent": 4.8, "vCPU_hours": 0.2, "longest_run": "Our DFT code, r²SCAN+D4 relaxation (6 atoms, 81 k-points, 12 steps): 56 s on 4 vCPUs (AMD EPYC)"}, {"method": "r²SCAN+rVV10", "program": "our DFT code", "values": {"formation energy": -0.262, "cohesive energy": 2.51}, "minus_measured": {"formation energy": -0.069, "cohesive energy": 0.32}, "volume_above_measured_percent": 3.1, "vCPU_hours": 0.54, "longest_run": "Our DFT code, r²SCAN+rVV10 relaxation (6 atoms, 81 k-points, 12 steps): 62 s on 16 vCPUs (Intel Xeon)"}, {"method": "r²SCAN-L", "program": "VASP 6.6.1", "notes": ["In our tests this functional took one or more elements, which it isn't run on, to energies that seem too low by over 0.1 eV per atom. A compound could do the same."], "values": {"formation energy": -0.257}, "minus_measured": {"formation energy": -0.064}, "volume_above_measured_percent": 12.2}, {"method": "SCAN", "program": "VASP 6.6.1", "values": {"formation energy": -0.202}, "minus_measured": {"formation energy": -0.009}, "volume_above_measured_percent": 6.7}, {"method": "r²SCAN+rVV10, corrected for spin–orbit coupling", "program": "our DFT code", "structure_from": "r²SCAN+rVV10", "spin_orbit_shift_from": {"formation energy": "r²SCAN+rVV10+SOC in our DFT code"}, "values": {"formation energy": -0.249}, "minus_measured": {"formation energy": -0.056}, "vCPU_hours": 1.2, "longest_run": "Our DFT code, r²SCAN+rVV10+SOC single point with band energies (6 atoms, 60 k-points, with a search for the band edges over many further k-points): 4.1 min on 16 vCPUs (Intel Xeon)"}, {"method": "r²SCAN, corrected for spin–orbit coupling", "program": "our DFT code", "structure_from": "r²SCAN", "spin_orbit_shift_from": {"formation energy": "r²SCAN+SOC in our DFT code"}, "values": {"formation energy": -0.252}, "minus_measured": {"formation energy": -0.059}, "vCPU_hours": 1.0, "longest_run": "Our DFT code, r²SCAN+SOC single point with band energies (6 atoms, 24 k-points, with a search for the band edges over many further k-points): 3.8 min on 16 vCPUs (Intel Xeon)"}], "hybrid functionals": [{"method": "HSE06", "program": "our DFT code", "values": {"formation energy": -0.258}, "minus_measured": {"formation energy": -0.065}, "volume_above_measured_percent": 11.0, "vCPU_hours": 1.8, "longest_run": "Our DFT code, HSE06 relaxation (6 atoms, 24 k-points, 8 steps): 4.2 min on 16 vCPUs (Intel Xeon)"}, {"method": "HSE06+D3", "program": "our DFT code", "values": {"formation energy": -0.243}, "minus_measured": {"formation energy": -0.05}, "volume_above_measured_percent": -5.7, "vCPU_hours": 2.2, "longest_run": "Our DFT code, HSE06+D3 relaxation (6 atoms, 45 k-points, 8 steps): 4.2 min on 16 vCPUs (AMD EPYC)"}, {"method": "HSEsol", "program": "our DFT code", "values": {"formation energy": -0.255}, "minus_measured": {"formation energy": -0.062}, "volume_above_measured_percent": 0.7, "vCPU_hours": 1.9, "longest_run": "Our DFT code, HSEsol relaxation (6 atoms, 24 k-points, 9 steps): 4.8 min on 16 vCPUs (AMD EPYC)"}, {"method": "PBE0", "program": "our DFT code", "values": {"formation energy": -0.263}, "minus_measured": {"formation energy": -0.07}, "volume_above_measured_percent": 10.4, "vCPU_hours": 1.4, "longest_run": "Our DFT code, PBE0 relaxation (6 atoms, 24 k-points, 8 steps): 2.9 min on 16 vCPUs (AMD EPYC)"}, {"method": "r²SCAN0", "program": "our DFT code", "values": {"formation energy": -0.273}, "minus_measured": {"formation energy": -0.08}, "volume_above_measured_percent": 7.7, "vCPU_hours": 1.5, "longest_run": "Our DFT code, r²SCAN0 relaxation (6 atoms, 24 k-points, 6 steps): 3.3 min on 16 vCPUs (Intel Xeon)"}, {"method": "r²SCANh", "program": "our DFT code", "values": {"formation energy": -0.27}, "minus_measured": {"formation energy": -0.077}, "volume_above_measured_percent": 8.7, "vCPU_hours": 1.4, "longest_run": "Our DFT code, r²SCANh relaxation (6 atoms, 24 k-points, 5 steps): 3.1 min on 16 vCPUs (AMD EPYC)"}, {"method": "HSE06, corrected for spin–orbit coupling", "program": "our DFT code", "structure_from": "HSE06", "spin_orbit_shift_from": {"formation energy": "r²SCAN+SOC in our DFT code"}, "values": {"formation energy": -0.244}, "minus_measured": {"formation energy": -0.051}, "vCPU_hours": 1.9, "longest_run": "Our DFT code, HSE06+SOC single point with band energies (6 atoms, 24 k-points, bands at 4 k-points): 5.2 min on 16 vCPUs (Intel Xeon)"}]}, "without_a_value": [{"methods": ["B3LYP in our DFT code"], "why": "It ran, and gave no value of this that we count. Its report says: Elemental Sb couldn't be calculated in B3LYP, so there is no formation energy."}, {"methods": ["HSE06 in VASP"], "why": "It gave no result. The electrons did not reach self-consistency."}]}